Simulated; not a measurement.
{"formula": "Fe", "space_group": "Im-3m", "property": "heat capacity and entropy", "units": {"heat capacity": "J/(K·mol of atoms)", "standard entropy": "J/(K·mol of atoms)"}, "notes": ["A measured heat capacity is at constant pressure, and so tends to lie above one at constant volume. It also includes any share of the spins and of the conduction electrons.", "A measured entropy includes any share of the spins and of the conduction electrons, and what expansion adds, which a value at a fixed volume leaves out.", "The starting structure is a measured one from the Crystallography Open Database, with 1 atom in the primitive cell.", "Each ground state has the lowest of a few collinear magnetic orders, which needn't be the real crystal's.", "A method without structure_from relaxed the crystal itself. Its time sums all of its runs on this crystal, with any search of magnetic orders. A method with structure_from starts from that ground state, whose runs its time leaves out, and so does one with relaxed_again_from, which then relaxes the crystal by its own method. Runs on elements and free atoms, which many crystals share, are mostly left out too. Machines differ, so like runs' times can differ severalfold. K-points are counted before symmetry."], "measured": [{"quantity": "heat capacity", "value": 25.1, "conditions": "at 298 K", "source": "quoted by the CRC Handbook of Chemistry and Physics, 2000"}, {"quantity": "standard entropy", "value": 27.3, "conditions": "at 298 K", "source": "quoted by the CRC Handbook of Chemistry and Physics, 2000"}], "calculated": {"learned potentials": [{"method": "PET-OMat, quasi-harmonic to first order, at constant pressure, on a structure that the potential relaxed and DFT didn't, at 300 K", "program": "the learned potential PET-OMat", "relaxed_again_from": "r²SCAN", "calculation": "quasi-harmonic phonons in a learned potential", "values": {"heat capacity": 23.0}, "minus_measured": {"heat capacity": -2.1}, "vCPU_hours": 0.034, "longest_run": "The learned potential PET-OMat, relaxation, and quasi-harmonic phonons in supercells (1-atom unit cell): 23 s on 4 vCPUs (AMD EPYC)"}], "GGAs": [{"method": "PBEsol, quasi-harmonic to first order, at constant pressure, with the electrons' part, if any, at 300 K, on the crystal relaxed again in that", "program": "The DFT code; the learned potential PET-OMat", "relaxed_again_from": "r²SCAN", "calculation": "quasi-harmonic phonons", "magnetic_order_of_its_ground_state": "ferromagnetic", "qualified_as": {"heat capacity": "relaxed again to a volume 8% smaller than its ground state's"}, "notes": ["Learned potentials only chose its wavevectors and screened its stability."], "caution": "Some of these results are doubtful; see the notes after them.", "values": {"heat capacity": 23.2}, "minus_measured": {"heat capacity": -1.9}, "vCPU_hours": 6.3, "longest_run": "PBEsol single point (8 atoms, 7×7×7 k-mesh, spin-polarised): 3.2 min on 4 vCPUs (Intel Xeon)", "notes_on_the_results": {"notes": ["In PBEsol the crystal relaxed again to a volume 8% smaller than its ground state's. So a difference from a value for the ground state's structure may be partly the structure's."]}}], "meta-GGAs": [{"method": "r²SCAN, quasi-harmonic to first order, at constant pressure, with the electrons' part, if any, at 300 K", "program": "The DFT code; the learned potential PET-OMat", "structure_from": "r²SCAN", "calculation": "quasi-harmonic phonons", "magnetic_order_of_its_ground_state": "ferromagnetic", "notes": ["Learned potentials only chose its wavevectors and screened its stability."], "values": {"heat capacity": 23.8}, "minus_measured": {"heat capacity": -1.3}, "vCPU_hours": 3.0, "longest_run": "r²SCAN single point (6 atoms, 384 k-points, spin-polarised): 2.9 min on 4 vCPUs (Intel Xeon)"}]}, "without_a_value": [{"methods": ["quasi-harmonic phonons in a learned potential (potential: PET-MAD), on r²SCAN"], "why": "Our set-up doesn't run it: PET-MAD learned from calculations without spin."}, {"methods": ["quasi-harmonic phonons in a learned potential (potential: PET-OMAD), on r²SCAN"], "why": "Our set-up doesn't run it: PET-OMAD learned from calculations without spin."}]}